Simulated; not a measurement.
{"formula": "EuMnO3", "space_group": "Pnma", "property": "magnetic order and moments", "units": {}, "notes": ["A real order can be non-collinear, or repeat over a longer distance than any of the few arrangements that are calculated.", "A calculated order is given here only by its sort, so an antiferromagnetic one may have another pattern than the measured one.", "The measured volume is a single paper's, mostly at room temperature, and other papers' can differ from it by 1 or 2%.", "The starting structure is a measured one from the Crystallography Open Database, with 20 atoms in the primitive cell.", "The ground states with a U are in r²SCAN+U (U = 1.7 eV on Mn) and PBE+U (U = 3.9 eV on Mn).", "Each ground state has the lowest of a few collinear magnetic orders, which needn't be the real crystal's.", "A method without structure_from relaxed the crystal itself. Its time sums all of its runs on this crystal, with any search of magnetic orders. A method with structure_from starts from that ground state, whose runs its time leaves out, and so does one with relaxed_again_from, which then relaxes the crystal by its own method. Runs on elements and free atoms, which many crystals share, are mostly left out too. Machines differ, so like runs' times can differ severalfold. K-points are counted before symmetry."], "notes_on_several_methods": [{"methods": ["LDA, among collinear orders", "AM05, among collinear orders", "BLYP, among collinear orders", "PBE, among collinear orders", "PBEsol, among collinear orders", "revPBE, among collinear orders", "RPBE, among collinear orders", "BEEF-vdW, among collinear orders", "optB86b-vdW, among collinear orders", "optB88-vdW, among collinear orders", "PBE+D3, among collinear orders", "rev-vdW-DF2, among collinear orders", "revPBE+D3, among collinear orders", "rVV10, among collinear orders", "vdW-DF-cx, among collinear orders", "vdW-DF2, among collinear orders", "LAK, among collinear orders", "r²SCAN+D3, among collinear orders", "r²SCAN+D4, among collinear orders", "r²SCAN+rVV10, among collinear orders", "r²SCAN, among collinear orders"], "note": "The ground state's runs didn't search the filling of the open d or f shell, so a state of lower energy, perhaps with a gap, may have been missed."}], "measured": [{"quantity": "magnetic order of Mn", "value": "antiferromagnetic", "conditions": "of the Mn moments, in a canted A-type pattern, at 3 K, by neutron diffraction, on a powder", "source": "Deng et al., RSC Advances, 2017"}], "calculated": {"the local density approximation": [{"method": "LDA, among collinear orders", "program": "our DFT code", "values": {"magnetic order of Mn": "ferrimagnetic"}, "volume_above_measured_percent": -11.5, "vCPU_hours": 3.2, "longest_run": "Our DFT code, LDA single point (20 atoms, 96 k-points, spin-polarised, light settings): 1.9 min on 4 vCPUs (Intel Xeon)"}], "GGAs": [{"method": "AM05, among collinear orders", "program": "VASP 6.6.1", "values": {"magnetic order of Mn": "ferrimagnetic"}, "volume_above_measured_percent": -6.8}, {"method": "BLYP, among collinear orders", "program": "our DFT code", "values": {"magnetic order of Mn": "ferrimagnetic"}, "volume_above_measured_percent": 1.1, "vCPU_hours": 3.6, "longest_run": "Our DFT code, BLYP single point (20 atoms, 72 k-points, spin-polarised, light settings): 98 s on 4 vCPUs (Intel Xeon)"}, {"method": "PBE, among collinear orders", "program": "our DFT code", "values": {"magnetic order of Mn": "ferrimagnetic"}, "volume_above_measured_percent": -2.6, "vCPU_hours": 3.6, "longest_run": "Our DFT code, PBE single point (20 atoms, 90 k-points, spin-polarised, light settings): 1.8 min on 4 vCPUs (Intel Xeon)"}, {"method": "PBEsol, among collinear orders", "program": "our DFT code", "values": {"magnetic order of Mn": "ferrimagnetic"}, "volume_above_measured_percent": -7.4, "vCPU_hours": 3.3, "longest_run": "Our DFT code, PBEsol single point (20 atoms, 96 k-points, spin-polarised, light settings): 83 s on 4 vCPUs (Intel Xeon)"}, {"method": "revPBE, among collinear orders", "program": "our DFT code", "values": {"magnetic order of Mn": "ferrimagnetic"}, "volume_above_measured_percent": 0.0, "vCPU_hours": 3.3, "longest_run": "Our DFT code, revPBE single point (20 atoms, 72 k-points, spin-polarised, light settings): 1.7 min on 4 vCPUs (Intel Xeon)"}, {"method": "RPBE, among collinear orders", "program": "our DFT code", "values": {"magnetic order of Mn": "ferrimagnetic"}, "volume_above_measured_percent": 0.9, "vCPU_hours": 4.0, "longest_run": "Our DFT code, RPBE single point (20 atoms, 72 k-points, spin-polarised, light settings): 2.1 min on 4 vCPUs (Intel Xeon)"}], "GGAs with dispersion forces": [{"method": "BEEF-vdW, among collinear orders", "program": "VASP 6.6.1", "values": {"magnetic order of Mn": "ferrimagnetic"}, "volume_above_measured_percent": -0.4}, {"method": "optB86b-vdW, among collinear orders", "program": "VASP 6.6.1", "values": {"magnetic order of Mn": "ferrimagnetic"}, "volume_above_measured_percent": -5.1}, {"method": "optB88-vdW, among collinear orders", "program": "VASP 6.6.1", "values": {"magnetic order of Mn": "ferrimagnetic"}, "volume_above_measured_percent": -3.7}, {"method": "PBE+D3, among collinear orders", "program": "our DFT code", "values": {"magnetic order of Mn": "ferrimagnetic"}, "volume_above_measured_percent": -4.5, "vCPU_hours": 3.0, "longest_run": "Our DFT code, PBE+D3 single point (20 atoms, 90 k-points, spin-polarised, light settings): 2.3 min on 4 vCPUs (Intel Xeon)"}, {"method": "rev-vdW-DF2, among collinear orders", "program": "VASP 6.6.1", "values": {"magnetic order of Mn": "ferrimagnetic"}, "volume_above_measured_percent": -4.8}, {"method": "revPBE+D3, among collinear orders", "program": "our DFT code", "values": {"magnetic order of Mn": "ferrimagnetic"}, "volume_above_measured_percent": -3.8, "vCPU_hours": 3.4, "longest_run": "Our DFT code, revPBE+D3 single point (20 atoms, 90 k-points, spin-polarised, light settings): 1.7 min on 4 vCPUs (Intel Xeon)"}, {"method": "rVV10, among collinear orders", "program": "VASP 6.6.1", "values": {"magnetic order of Mn": "ferrimagnetic"}, "volume_above_measured_percent": -1.5}, {"method": "vdW-DF-cx, among collinear orders", "program": "VASP 6.6.1", "values": {"magnetic order of Mn": "ferrimagnetic"}, "volume_above_measured_percent": -6.2}, {"method": "vdW-DF2, among collinear orders", "program": "VASP 6.6.1", "values": {"magnetic order of Mn": "ferrimagnetic"}, "volume_above_measured_percent": 3.6}], "meta-GGAs": [{"method": "LAK, among collinear orders", "program": "VASP 6.6.1", "qualified_as": {"magnetic order of Mn": "undecided"}, "values": {"magnetic order of Mn": "ferromagnetic"}, "volume_above_measured_percent": -0.4}, {"method": "r²SCAN+D3, among collinear orders", "program": "our DFT code", "notes": ["In our tests, without D3, r²SCAN made most magnetic metals' net moments too large, a few by over half. A weak moment can be several times too large, and even a large one may not be real."], "values": {"magnetic order of Mn": "ferrimagnetic"}, "volume_above_measured_percent": -4.4, "vCPU_hours": 19, "longest_run": "Our DFT code, r²SCAN+D3 single point (20 atoms, 90 k-points, spin-polarised, light settings): 9.4 min on 16 vCPUs (AMD EPYC)"}, {"method": "r²SCAN+D4, among collinear orders", "program": "our DFT code", "notes": ["In our tests, without D4, r²SCAN made most magnetic metals' net moments too large, a few by over half. A weak moment can be several times too large, and even a large one may not be real."], "values": {"magnetic order of Mn": "ferrimagnetic"}, "volume_above_measured_percent": -4.2, "vCPU_hours": 25, "longest_run": "Our DFT code, r²SCAN+D4 single point (20 atoms, 90 k-points, spin-polarised, light settings): 8.6 min on 16 vCPUs (AMD EPYC)"}, {"method": "r²SCAN+rVV10, among collinear orders", "program": "our DFT code", "qualified_as": {"magnetic order of Mn": "undecided"}, "notes": ["In our tests, without rVV10, r²SCAN made most magnetic metals' net moments too large, a few by over half. A weak moment can be several times too large, and even a large one may not be real."], "values": {"magnetic order of Mn": "ferrimagnetic"}, "volume_above_measured_percent": -4.6, "vCPU_hours": 25, "longest_run": "Our DFT code, r²SCAN+rVV10 single point (20 atoms, 90 k-points, spin-polarised, light settings): 15 min on 16 vCPUs (Intel Xeon)"}, {"method": "r²SCAN, among collinear orders", "program": "our DFT code", "notes": ["In our tests r²SCAN made most magnetic metals' net moments too large, a few by over half. A weak moment can be several times too large, and even a large one may not be real."], "values": {"magnetic order of Mn": "ferrimagnetic"}, "volume_above_measured_percent": -3.6, "vCPU_hours": 26, "longest_run": "Our DFT code, r²SCAN single point (40 atoms, 48 k-points, spin-polarised, light settings): 13 min on 16 vCPUs (AMD EPYC)"}, {"method": "r²SCAN, among collinear orders", "program": "VASP 6.6.1", "qualified_as": {"magnetic order of Mn": "undecided"}, "notes": ["In our tests r²SCAN made most magnetic metals' net moments too large, a few by over half. A weak moment can be several times too large, and even a large one may not be real."], "values": {"magnetic order of Mn": "ferrimagnetic"}, "volume_above_measured_percent": -3.9}], "functionals with a Hubbard U": [{"method": "PBE+U, among collinear orders", "program": "our DFT code", "values": {"magnetic order of Mn": "ferromagnetic"}, "volume_above_measured_percent": 1.7, "vCPU_hours": 6.9, "longest_run": "Our DFT code, PBE+U relaxation (40 atoms, 96 k-points, spin-polarised, 19 steps): 6.6 min on 16 vCPUs (AMD EPYC)"}, {"method": "r²SCAN+U, among collinear orders", "program": "our DFT code", "values": {"magnetic order of Mn": "ferromagnetic"}, "volume_above_measured_percent": -2.5, "vCPU_hours": 5.1, "longest_run": "Our DFT code, r²SCAN+U search for the lowest filling of the orbitals (20 atoms, 18 k-points, spin-polarised, light settings): 3.0 min on 4 vCPUs (AMD EPYC)"}], "hybrid functionals": [{"method": "B3LYP, among a few collinear orders from r²SCAN's search", "program": "our DFT code", "values": {"magnetic order of Mn": "ferrimagnetic"}, "volume_above_measured_percent": 3.9, "vCPU_hours": 129, "longest_run": "Our DFT code, B3LYP relaxation (20 atoms, 64 k-points, spin-polarised, 14 steps): 2.7 h on 16 vCPUs (Intel Xeon)"}, {"method": "HSE06+D3, among a few collinear orders from r²SCAN's search", "program": "our DFT code", "qualified_as": {"magnetic order of Mn": "undecided"}, "values": {"magnetic order of Mn": "ferrimagnetic"}, "volume_above_measured_percent": -2.1, "vCPU_hours": 75, "longest_run": "Our DFT code, HSE06+D3 relaxation (20 atoms, 64 k-points, spin-polarised, 12 steps): 20 min on 16 vCPUs (Intel Xeon)"}, {"method": "HSE06, among a few collinear orders from r²SCAN's search", "program": "our DFT code", "values": {"magnetic order of Mn": "ferrimagnetic"}, "volume_above_measured_percent": 0.3, "vCPU_hours": 78, "longest_run": "Our DFT code, HSE06 single point (20 atoms, 64 k-points, spin-polarised): 20 min on 16 vCPUs (AMD EPYC)"}, {"method": "HSEsol, among a few collinear orders from r²SCAN's search", "program": "our DFT code", "values": {"magnetic order of Mn": "ferrimagnetic"}, "volume_above_measured_percent": -2.6, "vCPU_hours": 193, "longest_run": "Our DFT code, HSEsol relaxation (20 atoms, 64 k-points, spin-polarised, 12 steps): 2.5 h on 16 vCPUs (AMD EPYC)"}, {"method": "PBE0, among a few collinear orders from r²SCAN's search", "program": "our DFT code", "values": {"magnetic order of Mn": "ferrimagnetic"}, "volume_above_measured_percent": 0.4, "vCPU_hours": 87, "longest_run": "Our DFT code, PBE0 relaxation (20 atoms, 64 k-points, spin-polarised, 13 steps): 29 min on 16 vCPUs (Intel Xeon)"}, {"method": "r²SCAN0, among a few collinear orders from r²SCAN's search", "program": "our DFT code", "values": {"magnetic order of Mn": "ferrimagnetic"}, "volume_above_measured_percent": -0.9, "vCPU_hours": 107, "longest_run": "Our DFT code, r²SCAN0 relaxation (20 atoms, 64 k-points, spin-polarised, 11 steps): 89 min on 16 vCPUs (AMD EPYC)"}, {"method": "r²SCANh, among a few collinear orders from r²SCAN's search", "program": "our DFT code", "qualified_as": {"magnetic order of Mn": "undecided"}, "values": {"magnetic order of Mn": "ferrimagnetic"}, "volume_above_measured_percent": -3.5, "vCPU_hours": 83, "longest_run": "Our DFT code, r²SCANh relaxation (20 atoms, 64 k-points, spin-polarised, 12 steps): 1.8 h on 16 vCPUs (Intel Xeon)"}]}, "without_a_value": [{"methods": ["SCAN in VASP"], "why": "Our set-up doesn't run it."}, {"methods": ["vdW-DF3-opt2 in VASP"], "why": "It gave no result. The electrons did not reach self-consistency."}, {"methods": ["revTPSS in VASP"], "why": "Our set-up doesn't run it."}, {"methods": ["MS2 in VASP"], "why": "Our set-up doesn't run it."}, {"methods": ["OFR2 in VASP"], "why": "Our set-up doesn't run it."}]}